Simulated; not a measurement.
{"formula": "RbI", "space_group": "Fm-3m", "property": "permittivity and refractive index", "units": {}, "notes": ["A static permittivity can change greatly with temperature where a phonon is soft.", "An index that is measured with visible or near-infrared light lies above its long-wavelength limit, and the more so the nearer the light is to the gap.", "The starting structure is a measured one from the Crystallography Open Database, with 2 atoms in the primitive cell.", "A method without structure_from relaxed the crystal itself. Its time sums all of its runs on this crystal, with any search of magnetic orders. A method with structure_from starts from that ground state, whose runs its time leaves out, and so does one with relaxed_again_from, which then relaxes the crystal by its own method. Runs on elements and free atoms, which many crystals share, are mostly left out too. Machines differ, so like runs' times can differ severalfold. K-points are counted before symmetry."], "measured": [{"quantity": "static permittivity", "value": 4.55, "conditions": "at 4.2 K", "source": "quoted by Li, Journal of Physical and Chemical Reference Data, 1976"}, {"quantity": "electronic permittivity", "value": 2.59, "source": "quoted by Onishi and Fu, arXiv:2406.06783, 2024"}, {"quantity": "refractive index", "value": 1.647, "conditions": "for light of 589.3 nm", "source": "quoted by Nezamabadi et al., European Journal of Mineralogy, 2025"}], "calculated": {"the local density approximation": [{"method": "LDA", "program": "our DFT code", "structure_from": "LDA", "calculation": "the dielectric response", "qualified_as": {"refractive index": "of the electrons alone, at long wavelengths; not at the measured wavelength"}, "values": {"static permittivity": 4.92, "electronic permittivity": 3.04, "refractive index": 1.74}, "minus_measured": {"static permittivity": 0.37, "electronic permittivity": 0.45}, "vCPU_hours": 0.029, "longest_run": "Our DFT code, LDA DFPT Γ-point phonons, permittivity and Born charges with their ground state (2 atoms, 5×5×5 k-mesh, 6×6×6 k-mesh for the field's response in a reduced basis): 26 s on 4 vCPUs (Intel Xeon)"}], "GGAs": [{"method": "BLYP", "program": "our DFT code", "structure_from": "BLYP", "calculation": "the dielectric response", "qualified_as": {"refractive index": "of the electrons alone, at long wavelengths; not at the measured wavelength"}, "values": {"static permittivity": 6.2, "electronic permittivity": 2.59, "refractive index": 1.61}, "minus_measured": {"static permittivity": 1.65, "electronic permittivity": 0.0}, "vCPU_hours": 0.089, "longest_run": "Our DFT code, BLYP DFPT Γ-point phonons, permittivity and Born charges with their ground state (2 atoms, 5×5×5 k-mesh, 6×6×6 k-mesh for the field's response in a reduced basis): 80 s on 4 vCPUs (Intel Xeon)"}, {"method": "PBE", "program": "our DFT code", "structure_from": "PBE", "calculation": "the dielectric response", "qualified_as": {"refractive index": "of the electrons alone, at long wavelengths; not at the measured wavelength"}, "values": {"static permittivity": 5.72, "electronic permittivity": 2.71, "refractive index": 1.65}, "minus_measured": {"static permittivity": 1.17, "electronic permittivity": 0.12}, "vCPU_hours": 0.012, "longest_run": "Our DFT code, PBE DFPT Γ-point phonons, permittivity and Born charges with their ground state (2 atoms, 5×5×5 k-mesh, 6×6×6 k-mesh for the field's response in a reduced basis): 11 s on 4 vCPUs (Intel Xeon)"}, {"method": "PBEsol", "program": "our DFT code", "structure_from": "PBEsol", "calculation": "the dielectric response", "qualified_as": {"refractive index": "of the electrons alone, at long wavelengths; not at the measured wavelength"}, "values": {"static permittivity": 5.32, "electronic permittivity": 2.87, "refractive index": 1.69}, "minus_measured": {"static permittivity": 0.77, "electronic permittivity": 0.28}, "vCPU_hours": 0.011, "longest_run": "Our DFT code, PBEsol DFPT Γ-point phonons, permittivity and Born charges with their ground state (2 atoms, 5×5×5 k-mesh, 6×6×6 k-mesh for the field's response in a reduced basis): 10 s on 4 vCPUs (Intel Xeon)"}, {"method": "PBEsol", "program": "our DFT code", "structure_from": "r²SCAN+rVV10", "calculation": "the electrons' response", "qualified_as": {"electronic permittivity": "on the structure from r²SCAN+rVV10", "refractive index": "on the structure from r²SCAN+rVV10, of the electrons alone, at long wavelengths; not at the measured wavelength"}, "values": {"electronic permittivity": 2.86, "refractive index": 1.69}, "minus_measured": {"electronic permittivity": 0.27}, "vCPU_hours": 0.011, "longest_run": "Our DFT code, PBEsol DFPT permittivity and Born charges with their ground state (2 atoms, 5×5×5 k-mesh, 6×6×6 k-mesh for the field's response in a reduced basis): 8 s on 4 vCPUs (Intel Xeon)"}, {"method": "revPBE", "program": "our DFT code", "structure_from": "revPBE", "calculation": "the dielectric response", "qualified_as": {"refractive index": "of the electrons alone, at long wavelengths; not at the measured wavelength"}, "values": {"static permittivity": 6.83, "electronic permittivity": 2.53, "refractive index": 1.59}, "minus_measured": {"static permittivity": 2.28, "electronic permittivity": -0.06}, "vCPU_hours": 0.034, "longest_run": "Our DFT code, revPBE DFPT Γ-point phonons, permittivity and Born charges with their ground state (2 atoms, 5×5×5 k-mesh, 6×6×6 k-mesh for the field's response in a reduced basis): 31 s on 4 vCPUs (Intel Xeon)"}, {"method": "RPBE", "program": "our DFT code", "structure_from": "RPBE", "calculation": "the dielectric response", "qualified_as": {"refractive index": "of the electrons alone, at long wavelengths; not at the measured wavelength"}, "values": {"static permittivity": 6.89, "electronic permittivity": 2.51, "refractive index": 1.58}, "minus_measured": {"static permittivity": 2.34, "electronic permittivity": -0.08}, "vCPU_hours": 0.027, "longest_run": "Our DFT code, RPBE DFPT Γ-point phonons, permittivity and Born charges with their ground state (2 atoms, 5×5×5 k-mesh, 6×6×6 k-mesh for the field's response in a reduced basis): 24 s on 4 vCPUs (Intel Xeon)"}], "GGAs with dispersion forces": [{"method": "PBE+D3", "program": "our DFT code", "structure_from": "PBE+D3", "calculation": "the dielectric response", "qualified_as": {"refractive index": "of the electrons alone, at long wavelengths; not at the measured wavelength"}, "values": {"static permittivity": 5.06, "electronic permittivity": 2.81, "refractive index": 1.68}, "minus_measured": {"static permittivity": 0.51, "electronic permittivity": 0.22}, "vCPU_hours": 0.036, "longest_run": "Our DFT code, PBE+D3 DFPT Γ-point phonons, permittivity and Born charges with their ground state (2 atoms, 5×5×5 k-mesh, 6×6×6 k-mesh for the field's response in a reduced basis): 32 s on 4 vCPUs (Intel Xeon)"}, {"method": "revPBE+D3", "program": "our DFT code", "structure_from": "revPBE+D3", "calculation": "the dielectric response", "qualified_as": {"refractive index": "of the electrons alone, at long wavelengths; not at the measured wavelength"}, "values": {"static permittivity": 5.11, "electronic permittivity": 2.72, "refractive index": 1.65}, "minus_measured": {"static permittivity": 0.56, "electronic permittivity": 0.13}, "vCPU_hours": 0.013, "longest_run": "Our DFT code, revPBE+D3 DFPT Γ-point phonons, permittivity and Born charges with their ground state (2 atoms, 5×5×5 k-mesh, 6×6×6 k-mesh for the field's response in a reduced basis): 12 s on 4 vCPUs (Intel Xeon)"}], "meta-GGAs": [{"method": "r²SCAN", "program": "our DFT code", "structure_from": "r²SCAN+rVV10", "calculation": "the dielectric response", "qualified_as": {"refractive index": "of the electrons alone, at long wavelengths; not at the measured wavelength"}, "values": {"electronic permittivity": 2.7, "refractive index": 1.64}, "minus_measured": {"electronic permittivity": 0.11}, "vCPU_hours": 0.17, "longest_run": "Our DFT code, r²SCAN DFPT permittivity and Born charges with their ground state (2 atoms, 5×5×5 k-mesh, 6×6×6 k-mesh for the field's response in a reduced basis): 86 s on 4 vCPUs (Intel Xeon)", "time_is_shared_with": ["r²SCAN+rVV10"]}, {"method": "r²SCAN", "program": "our DFT code", "structure_from": "r²SCAN", "calculation": "the dielectric response", "qualified_as": {"refractive index": "of the electrons alone, at long wavelengths; not at the measured wavelength"}, "values": {"static permittivity": 4.84, "electronic permittivity": 2.64, "refractive index": 1.63}, "minus_measured": {"static permittivity": 0.29, "electronic permittivity": 0.05}, "vCPU_hours": 0.16, "longest_run": "Our DFT code, r²SCAN DFPT Γ-point phonons, permittivity and Born charges with their ground state (2 atoms, 5×5×5 k-mesh, 6×6×6 k-mesh for the field's response in a reduced basis): 2.5 min on 4 vCPUs (Intel Xeon)"}, {"method": "r²SCAN", "program": "our DFT code", "structure_from": "r²SCAN+D4", "calculation": "the dielectric response", "qualified_as": {"refractive index": "of the electrons alone, at long wavelengths; not at the measured wavelength"}, "values": {"electronic permittivity": 2.66, "refractive index": 1.63}, "minus_measured": {"electronic permittivity": 0.07}, "vCPU_hours": 0.11, "longest_run": "Our DFT code, r²SCAN DFPT permittivity and Born charges with their ground state (2 atoms, 5×5×5 k-mesh, 6×6×6 k-mesh for the field's response in a reduced basis): 81 s on 4 vCPUs (Intel Xeon)", "time_is_shared_with": ["r²SCAN+D4"]}, {"method": "r²SCAN with spin–orbit coupling, by independent particles and with the shift to HSE06's gap", "program": "our DFT code", "structure_from": "r²SCAN+rVV10", "calculation": "an absorption spectrum with spin–orbit coupling", "values": {"electronic permittivity": 2.88}, "minus_measured": {"electronic permittivity": 0.29}, "vCPU_hours": 1.3, "longest_run": "Our DFT code, r²SCAN+SOC single point with independent-particle optics (2 atoms, 6×6×6 k-mesh, 36×36×36 k-mesh for the optics, 34 empty bands): 4.5 min on 16 vCPUs (Intel Xeon)", "time_is_shared_with": ["r²SCAN with spin–orbit coupling, by independent particles and with the shift to HSE06's gap, at 589 nm", "r²SCAN with spin–orbit coupling, by independent particles and with the shift to HSE06's gap, at long wavelengths"]}, {"method": "r²SCAN with spin–orbit coupling, by independent particles and with the shift to HSE06's gap, at 589 nm", "program": "our DFT code", "structure_from": "r²SCAN+rVV10", "calculation": "an absorption spectrum with spin–orbit coupling", "values": {"refractive index": 1.74}, "minus_measured": {"refractive index": 0.09}, "vCPU_hours": 1.3, "longest_run": "Our DFT code, r²SCAN+SOC single point with independent-particle optics (2 atoms, 6×6×6 k-mesh, 36×36×36 k-mesh for the optics, 34 empty bands): 4.5 min on 16 vCPUs (Intel Xeon)", "time_is_shared_with": ["r²SCAN with spin–orbit coupling, by independent particles and with the shift to HSE06's gap", "r²SCAN with spin–orbit coupling, by independent particles and with the shift to HSE06's gap, at long wavelengths"]}, {"method": "r²SCAN with spin–orbit coupling, by independent particles and with the shift to HSE06's gap, at long wavelengths", "program": "our DFT code", "structure_from": "r²SCAN+rVV10", "calculation": "an absorption spectrum with spin–orbit coupling", "qualified_as": {"refractive index": "not at the measured wavelength"}, "values": {"refractive index": 1.7}, "vCPU_hours": 1.3, "longest_run": "Our DFT code, r²SCAN+SOC single point with independent-particle optics (2 atoms, 6×6×6 k-mesh, 36×36×36 k-mesh for the optics, 34 empty bands): 4.5 min on 16 vCPUs (Intel Xeon)", "time_is_shared_with": ["r²SCAN with spin–orbit coupling, by independent particles and with the shift to HSE06's gap", "r²SCAN with spin–orbit coupling, by independent particles and with the shift to HSE06's gap, at 589 nm"]}, {"method": "r²SCAN+D3", "program": "our DFT code", "structure_from": "r²SCAN+D3", "calculation": "the dielectric response", "qualified_as": {"refractive index": "of the electrons alone, at long wavelengths; not at the measured wavelength"}, "values": {"static permittivity": 4.64, "electronic permittivity": 2.69, "refractive index": 1.64}, "minus_measured": {"static permittivity": 0.09, "electronic permittivity": 0.1}, "vCPU_hours": 0.14, "longest_run": "Our DFT code, r²SCAN+D3 DFPT Γ-point phonons, permittivity and Born charges with their ground state (2 atoms, 5×5×5 k-mesh, 6×6×6 k-mesh for the field's response in a reduced basis): 2.1 min on 4 vCPUs (Intel Xeon)"}, {"method": "r²SCAN+D4", "program": "our DFT code", "structure_from": "r²SCAN+D4", "calculation": "the dielectric response", "values": {"static permittivity": 4.73}, "minus_measured": {"static permittivity": 0.18}, "vCPU_hours": 0.11, "longest_run": "Our DFT code, r²SCAN DFPT permittivity and Born charges with their ground state (2 atoms, 5×5×5 k-mesh, 6×6×6 k-mesh for the field's response in a reduced basis): 81 s on 4 vCPUs (Intel Xeon)", "time_is_shared_with": ["r²SCAN"]}, {"method": "r²SCAN+rVV10", "program": "our DFT code", "structure_from": "r²SCAN+rVV10", "calculation": "the dielectric response", "values": {"static permittivity": 4.57}, "minus_measured": {"static permittivity": 0.02}, "vCPU_hours": 0.17, "longest_run": "Our DFT code, r²SCAN DFPT permittivity and Born charges with their ground state (2 atoms, 5×5×5 k-mesh, 6×6×6 k-mesh for the field's response in a reduced basis): 86 s on 4 vCPUs (Intel Xeon)", "time_is_shared_with": ["r²SCAN"]}, {"method": "r²SCAN+rVV10", "program": "VASP 6.6.1", "structure_from": "r²SCAN+rVV10", "calculation": "the dielectric response", "qualified_as": {"refractive index": "of the electrons alone, at long wavelengths; not at the measured wavelength"}, "notes": ["VASP calculated the response to a field from finite fields, and the vibrations at Γ from displacements in r²SCAN+rVV10, for the crystal as our DFT code relaxed it."], "values": {"static permittivity": 4.52, "electronic permittivity": 2.72, "refractive index": 1.65}, "minus_measured": {"static permittivity": -0.03, "electronic permittivity": 0.13}}, {"method": "r²SCAN+rVV10 with independent particles and r²SCAN+rVV10's gap", "program": "our DFT code", "structure_from": "r²SCAN+rVV10", "calculation": "an absorption spectrum", "values": {"electronic permittivity": 2.99}, "minus_measured": {"electronic permittivity": 0.4}, "vCPU_hours": 0.033, "longest_run": "Our DFT code, r²SCAN+rVV10 single point with independent-particle optics (2 atoms, 6×6×6 k-mesh, 17 empty bands): 20 s on 4 vCPUs (Intel Xeon)", "time_is_shared_with": ["r²SCAN+rVV10 with independent particles and r²SCAN+rVV10's gap, at 589 nm", "r²SCAN+rVV10 with independent particles and r²SCAN+rVV10's gap, at long wavelengths"]}, {"method": "r²SCAN+rVV10 with independent particles and r²SCAN+rVV10's gap, at 589 nm", "program": "our DFT code", "structure_from": "r²SCAN+rVV10", "calculation": "an absorption spectrum", "values": {"refractive index": 1.77}, "minus_measured": {"refractive index": 0.12}, "vCPU_hours": 0.033, "longest_run": "Our DFT code, r²SCAN+rVV10 single point with independent-particle optics (2 atoms, 6×6×6 k-mesh, 17 empty bands): 20 s on 4 vCPUs (Intel Xeon)", "time_is_shared_with": ["r²SCAN+rVV10 with independent particles and r²SCAN+rVV10's gap", "r²SCAN+rVV10 with independent particles and r²SCAN+rVV10's gap, at long wavelengths"]}, {"method": "r²SCAN+rVV10 with independent particles and r²SCAN+rVV10's gap, at long wavelengths", "program": "our DFT code", "structure_from": "r²SCAN+rVV10", "calculation": "an absorption spectrum", "qualified_as": {"refractive index": "not at the measured wavelength"}, "values": {"refractive index": 1.73}, "vCPU_hours": 0.033, "longest_run": "Our DFT code, r²SCAN+rVV10 single point with independent-particle optics (2 atoms, 6×6×6 k-mesh, 17 empty bands): 20 s on 4 vCPUs (Intel Xeon)", "time_is_shared_with": ["r²SCAN+rVV10 with independent particles and r²SCAN+rVV10's gap", "r²SCAN+rVV10 with independent particles and r²SCAN+rVV10's gap, at 589 nm"]}], "hybrid functionals": [{"method": "B3LYP", "program": "our DFT code", "structure_from": "B3LYP", "calculation": "the dielectric response", "qualified_as": {"refractive index": "of the electrons alone, at long wavelengths; not at the measured wavelength"}, "values": {"static permittivity": 5.65, "electronic permittivity": 2.52, "refractive index": 1.59}, "minus_measured": {"static permittivity": 1.1, "electronic permittivity": -0.07}, "vCPU_hours": 0.29, "longest_run": "Our DFT code, B3LYP DFPT Γ-point phonons with their ground state (2 atoms, 5×5×5 k-mesh): 34 s on 16 vCPUs (Intel Xeon)"}, {"method": "HSE06", "program": "our DFT code", "structure_from": "HSE06", "calculation": "the dielectric response", "qualified_as": {"refractive index": "of the electrons alone, at long wavelengths; not at the measured wavelength"}, "values": {"static permittivity": 5.38, "electronic permittivity": 2.59, "refractive index": 1.61}, "minus_measured": {"static permittivity": 0.83, "electronic permittivity": 0.0}, "vCPU_hours": 0.94, "longest_run": "Our DFT code, HSE06 DFPT Γ-point phonons with their ground state (2 atoms, 5×5×5 k-mesh): 2.8 min on 16 vCPUs (Intel Xeon)"}, {"method": "HSE06", "program": "our DFT code", "structure_from": "r²SCAN+rVV10", "calculation": "the electrons' response", "qualified_as": {"electronic permittivity": "on the structure from r²SCAN+rVV10", "refractive index": "on the structure from r²SCAN+rVV10, of the electrons alone, at long wavelengths; not at the measured wavelength"}, "values": {"electronic permittivity": 2.68, "refractive index": 1.64}, "minus_measured": {"electronic permittivity": 0.09}, "vCPU_hours": 0.2, "longest_run": "Our DFT code, HSE06 DFPT permittivity and Born charges with their ground state (2 atoms, 3×3×3 k-mesh, 4×4×4 k-mesh for the field's response in a reduced basis, 3×3×3 k-mesh for the exact exchange in that response): 42 s on 16 vCPUs (Intel Xeon)"}, {"method": "HSE06+D3", "program": "our DFT code", "structure_from": "HSE06+D3", "calculation": "the dielectric response", "qualified_as": {"refractive index": "of the electrons alone, at long wavelengths; not at the measured wavelength"}, "values": {"static permittivity": 4.6, "electronic permittivity": 2.74, "refractive index": 1.65}, "minus_measured": {"static permittivity": 0.05, "electronic permittivity": 0.15}, "vCPU_hours": 0.34, "longest_run": "Our DFT code, HSE06 DFPT permittivity and Born charges with their ground state (2 atoms, 3×3×3 k-mesh, 4×4×4 k-mesh for the field's response in a reduced basis, 3×3×3 k-mesh for the exact exchange in that response): 41 s on 16 vCPUs (Intel Xeon)"}, {"method": "HSEsol", "program": "our DFT code", "structure_from": "HSEsol", "calculation": "the dielectric response", "qualified_as": {"refractive index": "of the electrons alone, at long wavelengths; not at the measured wavelength"}, "values": {"static permittivity": 5.07, "electronic permittivity": 2.7, "refractive index": 1.64}, "minus_measured": {"static permittivity": 0.52, "electronic permittivity": 0.11}, "vCPU_hours": 0.69, "longest_run": "Our DFT code, HSEsol DFPT permittivity and Born charges with their ground state (2 atoms, 3×3×3 k-mesh, 4×4×4 k-mesh for the field's response in a reduced basis, 3×3×3 k-mesh for the exact exchange in that response): 1.7 min on 16 vCPUs (Intel Xeon)"}, {"method": "PBE0", "program": "our DFT code", "structure_from": "PBE0", "calculation": "the dielectric response", "qualified_as": {"refractive index": "of the electrons alone, at long wavelengths; not at the measured wavelength"}, "values": {"static permittivity": 5.36, "electronic permittivity": 2.59, "refractive index": 1.61}, "minus_measured": {"static permittivity": 0.81, "electronic permittivity": 0.0}, "vCPU_hours": 0.56, "longest_run": "Our DFT code, PBE0 DFPT Γ-point phonons with their ground state (2 atoms, 5×5×5 k-mesh): 93 s on 16 vCPUs (Intel Xeon)"}, {"method": "r²SCAN+rVV10 with independent particles and HSE06's gap", "program": "our DFT code", "structure_from": "r²SCAN+rVV10", "calculation": "an absorption spectrum", "values": {"electronic permittivity": 2.88}, "minus_measured": {"electronic permittivity": 0.29}, "vCPU_hours": 0.051, "longest_run": "Our DFT code, r²SCAN+rVV10 single point with independent-particle optics (2 atoms, 6×6×6 k-mesh, 17 empty bands): 20 s on 4 vCPUs (Intel Xeon)", "time_is_shared_with": ["r²SCAN+rVV10 with independent particles and HSE06's gap, at 589 nm", "r²SCAN+rVV10 with independent particles and HSE06's gap, at long wavelengths"]}, {"method": "r²SCAN+rVV10 with independent particles and HSE06's gap, at 589 nm", "program": "our DFT code", "structure_from": "r²SCAN+rVV10", "calculation": "an absorption spectrum", "values": {"refractive index": 1.73}, "minus_measured": {"refractive index": 0.08}, "vCPU_hours": 0.051, "longest_run": "Our DFT code, r²SCAN+rVV10 single point with independent-particle optics (2 atoms, 6×6×6 k-mesh, 17 empty bands): 20 s on 4 vCPUs (Intel Xeon)", "time_is_shared_with": ["r²SCAN+rVV10 with independent particles and HSE06's gap", "r²SCAN+rVV10 with independent particles and HSE06's gap, at long wavelengths"]}, {"method": "r²SCAN+rVV10 with independent particles and HSE06's gap, at long wavelengths", "program": "our DFT code", "structure_from": "r²SCAN+rVV10", "calculation": "an absorption spectrum", "qualified_as": {"refractive index": "not at the measured wavelength"}, "values": {"refractive index": 1.7}, "vCPU_hours": 0.051, "longest_run": "Our DFT code, r²SCAN+rVV10 single point with independent-particle optics (2 atoms, 6×6×6 k-mesh, 17 empty bands): 20 s on 4 vCPUs (Intel Xeon)", "time_is_shared_with": ["r²SCAN+rVV10 with independent particles and HSE06's gap", "r²SCAN+rVV10 with independent particles and HSE06's gap, at 589 nm"]}, {"method": "r²SCAN0", "program": "our DFT code", "structure_from": "r²SCAN0", "calculation": "the dielectric response", "qualified_as": {"refractive index": "of the electrons alone, at long wavelengths; not at the measured wavelength"}, "values": {"static permittivity": 4.77, "electronic permittivity": 2.57, "refractive index": 1.6}, "minus_measured": {"static permittivity": 0.22, "electronic permittivity": -0.02}, "vCPU_hours": 0.77, "longest_run": "Our DFT code, r²SCAN0 DFPT permittivity and Born charges with their ground state (2 atoms, 5×5×5 k-mesh): 2.0 min on 16 vCPUs (Intel Xeon)"}, {"method": "r²SCANh", "program": "our DFT code", "structure_from": "r²SCANh", "calculation": "the dielectric response", "qualified_as": {"refractive index": "of the electrons alone, at long wavelengths; not at the measured wavelength"}, "values": {"static permittivity": 4.83, "electronic permittivity": 2.61, "refractive index": 1.61}, "minus_measured": {"static permittivity": 0.28, "electronic permittivity": 0.02}, "vCPU_hours": 0.54, "longest_run": "Our DFT code, r²SCANh DFPT permittivity and Born charges with their ground state (2 atoms, 3×3×3 k-mesh): 54 s on 16 vCPUs (Intel Xeon)"}], "GW and the Bethe–Salpeter equation": [{"method": "r²SCAN+rVV10 with independent particles and G₀W₀'s gap", "program": "our DFT code", "structure_from": "r²SCAN+rVV10", "calculation": "an absorption spectrum", "values": {"electronic permittivity": 2.61}, "minus_measured": {"electronic permittivity": 0.02}, "vCPU_hours": 0.61, "longest_run": "Our DFT code, G₀W₀@r²SCAN quasiparticle energies with their ground state (2 atoms, 2×2×2 k-mesh, 1,782 bands, 400 eV screening cutoff): 6.0 min on 4 vCPUs (Intel Xeon)", "time_is_shared_with": ["r²SCAN+rVV10 with independent particles and G₀W₀'s gap, at 589 nm", "r²SCAN+rVV10 with independent particles and G₀W₀'s gap, at long wavelengths"]}, {"method": "r²SCAN+rVV10 with independent particles and G₀W₀'s gap, at 589 nm", "program": "our DFT code", "structure_from": "r²SCAN+rVV10", "calculation": "an absorption spectrum", "notes": ["A shift to G₀W₀'s gap, with no excitons to draw the absorption back down, tends to make the index and its dispersion too low, most where the gap is wide."], "values": {"refractive index": 1.64}, "minus_measured": {"refractive index": -0.01}, "vCPU_hours": 0.61, "longest_run": "Our DFT code, G₀W₀@r²SCAN quasiparticle energies with their ground state (2 atoms, 2×2×2 k-mesh, 1,782 bands, 400 eV screening cutoff): 6.0 min on 4 vCPUs (Intel Xeon)", "time_is_shared_with": ["r²SCAN+rVV10 with independent particles and G₀W₀'s gap", "r²SCAN+rVV10 with independent particles and G₀W₀'s gap, at long wavelengths"]}, {"method": "r²SCAN+rVV10 with independent particles and G₀W₀'s gap, at long wavelengths", "program": "our DFT code", "structure_from": "r²SCAN+rVV10", "calculation": "an absorption spectrum", "qualified_as": {"refractive index": "not at the measured wavelength"}, "notes": ["A shift to G₀W₀'s gap, with no excitons to draw the absorption back down, tends to make the index and its dispersion too low, most where the gap is wide."], "values": {"refractive index": 1.61}, "vCPU_hours": 0.61, "longest_run": "Our DFT code, G₀W₀@r²SCAN quasiparticle energies with their ground state (2 atoms, 2×2×2 k-mesh, 1,782 bands, 400 eV screening cutoff): 6.0 min on 4 vCPUs (Intel Xeon)", "time_is_shared_with": ["r²SCAN+rVV10 with independent particles and G₀W₀'s gap", "r²SCAN+rVV10 with independent particles and G₀W₀'s gap, at 589 nm"]}]}}